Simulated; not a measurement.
{"formula": "AgGaS2", "space_group": "I-42d", "property": "cell", "units": {"volume": "Å³ per atom", "a": "Å", "c": "Å"}, "notes": ["The measured volume is a single paper's, mostly at room temperature, and other papers' can differ from it by 1 or 2%.", "A calculated cell leaves out zero-point and thermal expansion, unless its method names them.", "The starting structure is a measured one from the Crystallography Open Database, with 8 atoms in the primitive cell.", "A method without structure_from relaxed the crystal itself. Its time sums all of its runs on this crystal, with any search of magnetic orders. A method with structure_from starts from that ground state, whose runs its time leaves out, and so does one with relaxed_again_from, which then relaxes the crystal by its own method. Runs on elements and free atoms, which many crystals share, are mostly left out too. Machines differ, so like runs' times can differ severalfold. K-points are counted before symmetry."], "measured": [{"quantity": "volume", "value": 21.15, "conditions": "at an unlisted temperature", "source": "Hahn et al., Zeitschrift für anorganische und allgemeine Chemie, 1953; COD 1509348"}, {"quantity": "a", "value": 5.743, "conditions": "at an unlisted temperature", "source": "Hahn et al., Zeitschrift für anorganische und allgemeine Chemie, 1953; COD 1509348"}, {"quantity": "c", "value": 10.26, "conditions": "at an unlisted temperature", "source": "Hahn et al., Zeitschrift für anorganische und allgemeine Chemie, 1953; COD 1509348"}], "calculated": {"the local density approximation": [{"method": "LDA", "program": "our DFT code", "values": {"volume": 20.27, "a": 5.576, "c": 10.428}, "minus_measured": {"volume": -0.88, "a": -0.167, "c": 0.168}, "volume_above_measured_percent": -4.2, "vCPU_hours": 0.15, "longest_run": "Our DFT code, LDA single point with band energies (8 atoms, 147 k-points, bands at 90 k-points): 32 s on 4 vCPUs (Intel Xeon)"}], "GGAs": [{"method": "AM05", "program": "VASP 6.6.1", "values": {"volume": 21.14, "a": 5.666, "c": 10.535}, "minus_measured": {"volume": -0.01, "a": -0.077, "c": 0.275}, "volume_above_measured_percent": -0.1}, {"method": "BLYP", "program": "our DFT code", "values": {"volume": 23.59, "a": 5.901, "c": 10.838}, "minus_measured": {"volume": 2.44, "a": 0.158, "c": 0.578}, "volume_above_measured_percent": 11.5, "vCPU_hours": 0.18, "longest_run": "Our DFT code, BLYP relaxation (8 atoms, 75 k-points, 7 steps): 59 s on 4 vCPUs (Intel Xeon)"}, {"method": "PBE", "program": "VASP 6.6.1", "values": {"volume": 22.17, "a": 5.778, "c": 10.627}, "minus_measured": {"volume": 1.02, "a": 0.035, "c": 0.367}, "volume_above_measured_percent": 4.8}, {"method": "PBE", "program": "our DFT code", "values": {"volume": 22.13, "a": 5.774, "c": 10.621}, "minus_measured": {"volume": 0.98, "a": 0.031, "c": 0.361}, "volume_above_measured_percent": 4.6, "vCPU_hours": 0.16, "longest_run": "Our DFT code, PBE relaxation (8 atoms, 75 k-points, 6 steps): 44 s on 4 vCPUs (Intel Xeon)"}, {"method": "PBEsol", "program": "our DFT code", "values": {"volume": 20.96, "a": 5.653, "c": 10.493}, "minus_measured": {"volume": -0.19, "a": -0.09, "c": 0.233}, "volume_above_measured_percent": -0.9, "vCPU_hours": 0.19, "longest_run": "Our DFT code, PBEsol relaxation (8 atoms, 5×5×5 k-mesh, 6 steps): 99 s on 4 vCPUs (Intel Xeon)"}, {"method": "PBEsol", "program": "VASP 6.6.1", "values": {"volume": 20.99, "a": 5.654, "c": 10.505}, "minus_measured": {"volume": -0.16, "a": -0.089, "c": 0.245}, "volume_above_measured_percent": -0.8}, {"method": "revPBE", "program": "our DFT code", "values": {"volume": 22.82, "a": 5.844, "c": 10.689}, "minus_measured": {"volume": 1.67, "a": 0.101, "c": 0.429}, "volume_above_measured_percent": 7.9, "vCPU_hours": 0.2, "longest_run": "Our DFT code, revPBE relaxation (8 atoms, 75 k-points, 6 steps): 46 s on 4 vCPUs (Intel Xeon)"}, {"method": "RPBE", "program": "our DFT code", "values": {"volume": 23.09, "a": 5.872, "c": 10.713}, "minus_measured": {"volume": 1.94, "a": 0.129, "c": 0.453}, "volume_above_measured_percent": 9.2, "vCPU_hours": 0.14, "longest_run": "Our DFT code, RPBE relaxation (8 atoms, 5×5×5 k-mesh, 2 steps): 24 s on 4 vCPUs (Intel Xeon)"}], "GGAs with dispersion forces": [{"method": "BEEF-vdW", "program": "VASP 6.6.1", "values": {"volume": 22.73, "a": 5.866, "c": 10.566}, "minus_measured": {"volume": 1.58, "a": 0.123, "c": 0.306}, "volume_above_measured_percent": 7.5}, {"method": "optB86b-vdW", "program": "VASP 6.6.1", "values": {"volume": 21.59, "a": 5.75, "c": 10.445}, "minus_measured": {"volume": 0.44, "a": 0.007, "c": 0.185}, "volume_above_measured_percent": 2.1}, {"method": "optB88-vdW", "program": "VASP 6.6.1", "values": {"volume": 22.02, "a": 5.789, "c": 10.51}, "minus_measured": {"volume": 0.87, "a": 0.046, "c": 0.25}, "volume_above_measured_percent": 4.1}, {"method": "PBE+D3", "program": "our DFT code", "values": {"volume": 21.27, "a": 5.712, "c": 10.428}, "minus_measured": {"volume": 0.12, "a": -0.031, "c": 0.168}, "volume_above_measured_percent": 0.6, "vCPU_hours": 0.087, "longest_run": "Our DFT code, PBE+D3 relaxation (8 atoms, 75 k-points, 6 steps): 45 s on 4 vCPUs (Intel Xeon)"}, {"method": "rev-vdW-DF2", "program": "VASP 6.6.1", "values": {"volume": 21.68, "a": 5.754, "c": 10.478}, "minus_measured": {"volume": 0.53, "a": 0.011, "c": 0.218}, "volume_above_measured_percent": 2.5}, {"method": "revPBE+D3", "program": "our DFT code", "values": {"volume": 21.0, "a": 5.725, "c": 10.252}, "minus_measured": {"volume": -0.15, "a": -0.018, "c": -0.008}, "volume_above_measured_percent": -0.7, "vCPU_hours": 0.12, "longest_run": "Our DFT code, revPBE+D3 relaxation (8 atoms, 75 k-points, 6 steps): 46 s on 4 vCPUs (Intel Xeon)"}, {"method": "rVV10", "program": "VASP 6.6.1", "values": {"volume": 22.35, "a": 5.816, "c": 10.57}, "minus_measured": {"volume": 1.2, "a": 0.073, "c": 0.31}, "volume_above_measured_percent": 5.7}, {"method": "vdW-DF-cx", "program": "VASP 6.6.1", "values": {"volume": 21.25, "a": 5.706, "c": 10.442}, "minus_measured": {"volume": 0.1, "a": -0.037, "c": 0.182}, "volume_above_measured_percent": 0.5}, {"method": "vdW-DF2", "program": "VASP 6.6.1", "values": {"volume": 24.11, "a": 5.982, "c": 10.78}, "minus_measured": {"volume": 2.96, "a": 0.239, "c": 0.52}, "volume_above_measured_percent": 14.0}, {"method": "vdW-DF3-opt2", "program": "VASP 6.6.1", "values": {"volume": 21.55, "a": 5.741, "c": 10.463}, "minus_measured": {"volume": 0.4, "a": -0.002, "c": 0.203}, "volume_above_measured_percent": 1.9}], "meta-GGAs": [{"method": "LAK", "program": "VASP 6.6.1", "values": {"volume": 22.69, "a": 5.891, "c": 10.463}, "minus_measured": {"volume": 1.54, "a": 0.148, "c": 0.203}, "volume_above_measured_percent": 7.3}, {"method": "MS2", "program": "VASP 6.6.1", "values": {"volume": 21.52, "a": 5.753, "c": 10.404}, "minus_measured": {"volume": 0.37, "a": 0.01, "c": 0.144}, "volume_above_measured_percent": 1.7}, {"method": "OFR2", "program": "VASP 6.6.1", "values": {"volume": 21.17, "a": 5.702, "c": 10.417}, "minus_measured": {"volume": 0.02, "a": -0.041, "c": 0.157}, "volume_above_measured_percent": 0.1}, {"method": "revTPSS", "program": "VASP 6.6.1", "values": {"volume": 21.68, "a": 5.779, "c": 10.387}, "minus_measured": {"volume": 0.53, "a": 0.036, "c": 0.127}, "volume_above_measured_percent": 2.5}, {"method": "r²SCAN", "program": "our DFT code", "values": {"volume": 21.52, "a": 5.758, "c": 10.384}, "minus_measured": {"volume": 0.37, "a": 0.015, "c": 0.124}, "volume_above_measured_percent": 1.7, "vCPU_hours": 0.084, "longest_run": "Our DFT code, r²SCAN single point (8 atoms, 245 k-points): 21 s on 4 vCPUs (Intel Xeon Platinum 8175M)"}, {"method": "r²SCAN", "program": "VASP 6.6.1", "values": {"volume": 21.53, "a": 5.758, "c": 10.392}, "minus_measured": {"volume": 0.38, "a": 0.015, "c": 0.132}, "volume_above_measured_percent": 1.8}, {"method": "r²SCAN", "program": "ABINIT 10.8.3", "values": {"volume": 21.5, "a": 5.753, "c": 10.394}, "minus_measured": {"volume": 0.35, "a": 0.01, "c": 0.134}, "volume_above_measured_percent": 1.7}, {"method": "r²SCAN+D3", "program": "our DFT code", "values": {"volume": 21.16, "a": 5.731, "c": 10.308}, "minus_measured": {"volume": 0.01, "a": -0.012, "c": 0.048}, "volume_above_measured_percent": 0.1, "vCPU_hours": 0.18, "longest_run": "Our DFT code, r²SCAN+D3 relaxation (8 atoms, 75 k-points, 5 steps): 55 s on 4 vCPUs (Intel Xeon)"}, {"method": "r²SCAN+D4", "program": "our DFT code", "values": {"volume": 21.22, "a": 5.736, "c": 10.322}, "minus_measured": {"volume": 0.07, "a": -0.007, "c": 0.062}, "volume_above_measured_percent": 0.3, "vCPU_hours": 0.18, "longest_run": "Our DFT code, r²SCAN+D4 relaxation (8 atoms, 75 k-points, 5 steps): 57 s on 4 vCPUs (Intel Xeon)"}, {"method": "r²SCAN+rVV10", "program": "our DFT code", "values": {"volume": 21.21, "a": 5.736, "c": 10.312}, "minus_measured": {"volume": 0.06, "a": -0.007, "c": 0.052}, "volume_above_measured_percent": 0.3, "vCPU_hours": 0.25, "longest_run": "Our DFT code, r²SCAN+rVV10 relaxation (8 atoms, 75 k-points, 5 steps): 1.7 min on 4 vCPUs (Intel Xeon)"}, {"method": "r²SCAN-L", "program": "VASP 6.6.1", "values": {"volume": 21.74, "a": 5.792, "c": 10.37}, "minus_measured": {"volume": 0.59, "a": 0.049, "c": 0.11}, "volume_above_measured_percent": 2.8}, {"method": "SCAN", "program": "VASP 6.6.1", "values": {"volume": 21.36, "a": 5.733, "c": 10.399}, "minus_measured": {"volume": 0.21, "a": -0.01, "c": 0.139}, "volume_above_measured_percent": 1.0}], "hybrid functionals": [{"method": "B3LYP", "program": "our DFT code", "values": {"volume": 22.87, "a": 5.863, "c": 10.644}, "minus_measured": {"volume": 1.72, "a": 0.12, "c": 0.384}, "volume_above_measured_percent": 8.1, "vCPU_hours": 1.6, "longest_run": "Our DFT code, B3LYP relaxation (8 atoms, 32 k-points, 5 steps): 5.1 min on 16 vCPUs (Intel Xeon)"}, {"method": "HSE06", "program": "our DFT code", "values": {"volume": 21.77, "a": 5.77, "c": 10.461}, "minus_measured": {"volume": 0.62, "a": 0.027, "c": 0.201}, "volume_above_measured_percent": 2.9, "vCPU_hours": 0.83, "longest_run": "Our DFT code, HSE06 relaxation (8 atoms, 32 k-points, 4 steps): 2.3 min on 16 vCPUs (Intel Xeon)"}, {"method": "HSE06", "program": "VASP 6.6.1", "values": {"volume": 21.68, "a": 5.763, "c": 10.443}, "minus_measured": {"volume": 0.53, "a": 0.02, "c": 0.183}, "volume_above_measured_percent": 2.5}, {"method": "HSE06+D3", "program": "our DFT code", "values": {"volume": 20.85, "a": 5.701, "c": 10.267}, "minus_measured": {"volume": -0.3, "a": -0.042, "c": 0.007}, "volume_above_measured_percent": -1.4, "vCPU_hours": 0.65, "longest_run": "Our DFT code, r²SCAN+rVV10 relaxation (8 atoms, 75 k-points, 5 steps): 1.7 min on 4 vCPUs (Intel Xeon)"}, {"method": "HSEsol", "program": "our DFT code", "values": {"volume": 20.96, "a": 5.68, "c": 10.394}, "minus_measured": {"volume": -0.19, "a": -0.063, "c": 0.134}, "volume_above_measured_percent": -0.9, "vCPU_hours": 1.1, "longest_run": "Our DFT code, HSEsol relaxation (8 atoms, 32 k-points, 6 steps): 2.7 min on 16 vCPUs (Intel Xeon)"}, {"method": "PBE0", "program": "our DFT code", "values": {"volume": 21.69, "a": 5.766, "c": 10.441}, "minus_measured": {"volume": 0.54, "a": 0.023, "c": 0.181}, "volume_above_measured_percent": 2.6, "vCPU_hours": 0.62, "longest_run": "Our DFT code, PBE0 relaxation (8 atoms, 32 k-points, 3 steps): 94 s on 16 vCPUs (Intel Xeon)"}, {"method": "r²SCAN0", "program": "our DFT code", "values": {"volume": 21.44, "a": 5.761, "c": 10.336}, "minus_measured": {"volume": 0.29, "a": 0.018, "c": 0.076}, "volume_above_measured_percent": 1.4, "vCPU_hours": 0.73, "longest_run": "Our DFT code, r²SCAN0 single point with band energies (8 atoms, 75 k-points, bands at 2 k-points): 73 s on 16 vCPUs (Intel Xeon)"}, {"method": "r²SCANh", "program": "our DFT code", "values": {"volume": 21.48, "a": 5.758, "c": 10.366}, "minus_measured": {"volume": 0.33, "a": 0.015, "c": 0.106}, "volume_above_measured_percent": 1.6, "vCPU_hours": 1.1, "longest_run": "Our DFT code, r²SCANh relaxation (8 atoms, 32 k-points, 4 steps): 2.9 min on 16 vCPUs (Intel Xeon)"}]}}